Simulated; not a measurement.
{"formula": "PbTe", "space_group": "Fm-3m", "property": "thermal conductivity of the lattice", "units": {"thermal conductivity of the lattice": "W/(m K)"}, "notes": ["Defects scatter too, so a real sample's value tends to lie below a perfect crystal's.", "The starting structure is a measured one from the Crystallography Open Database, with 2 atoms in the primitive cell.", "A method without structure_from relaxed the crystal itself. Its time sums all of its runs on this crystal, with any search of magnetic orders. A method with structure_from starts from that ground state, whose runs its time leaves out, and so does one with relaxed_again_from, which then relaxes the crystal by its own method. Runs on elements and free atoms, which many crystals share, are mostly left out too. Machines differ, so like runs' times can differ severalfold. K-points are counted before symmetry."], "measured": [{"quantity": "thermal conductivity of the lattice", "value": 2.5, "conditions": "at 300 K", "source": "quoted by Toher et al., arXiv:1407.7789, 2014"}], "calculated": {"other methods": [{"method": "Slack's formula on r²SCAN's elastic constants, at 300 K", "program": "dft", "structure_from": "r²SCAN", "calculation": "Christoffel's equation for sound", "notes": ["This is Slack's formula, with a Grüneisen parameter that is only guessed from Poisson's ratio. No scattering of phonons was calculated, and it is often over twofold off."], "values": {"thermal conductivity of the lattice": 9.41}, "minus_measured": {"thermal conductivity of the lattice": 6.91}, "vCPU_hours": 0.01, "longest_run": "r²SCAN relaxation in a fixed cell for the elastic constants (2 atoms, 7×7×7 k-mesh, 1 step): 5 s on 4 vCPUs (Intel Xeon)"}]}}